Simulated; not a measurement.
{"formula": "BeSO4", "space_group": "I-4", "property": "formation and cohesive energy", "units": {"formation energy": "eV per atom", "cohesive energy": "eV per atom"}, "notes": ["A measured enthalpy of formation is usually for about 298 K, and from the elements in their standard states. It includes zero-point motion and the heat that the compound and its elements take up from 0 K, which a calculated formation energy leaves out.", "The measured volume is a single paper's, mostly at room temperature, and other papers' can differ from it by 1 or 2%.", "The starting structure is a measured one from the Crystallography Open Database, with 6 atoms in the primitive cell.", "A method without structure_from relaxed the crystal itself. Its time sums all of its runs on this crystal, with any search of magnetic orders. A method with structure_from starts from that ground state, whose runs its time leaves out, and so does one with relaxed_again_from, which then relaxes the crystal by its own method. Runs on elements and free atoms, which many crystals share, are mostly left out too. Machines differ, so like runs' times can differ severalfold. K-points are counted before symmetry."], "measured": [{"quantity": "enthalpy of formation", "value": -2.074, "conditions": "at 298 K, from a thermochemical table, taken here to be of the form with space group I-4", "source": "assessed in the NIST-JANAF Thermochemical Tables"}, {"quantity": "cohesive energy", "value": 4.83, "conditions": "as an enthalpy, which we made from the first enthalpy of formation above and the elements' measured enthalpies of atomisation at 298 K", "source": "for the elements, Cox et al., CODATA Key Values for Thermodynamics, 1989", "remark": "Vibrations, and the free atoms' spin–orbit coupling, usually put such a value below the cohesive energy that is calculated without them, most of all with light or with heavy elements."}], "calculated": {"learned potentials": [{"method": "MACE-MPA-0 (a learned potential that was trained on PBE), at its own relaxed structure and not DFT's", "program": "UPET 0.3.1; MACE 0.3.16; ASE 3.30", "values": {"formation energy": -1.775}, "minus_measured": {"formation energy": 0.299}, "vCPU_hours": 0.51, "longest_run": "The learned potentials MACE-MPA-0, PET-MAD, PET-OMat and PET-OMATPES, relaxation in each (32 atoms): 1.9 min on 4 vCPUs (AMD EPYC)", "time_is_shared_with": ["PET-MAD", "PET-OMATPES", "PET-OMat"]}, {"method": "PET-MAD (a learned potential that was trained on r²SCAN), at its own relaxed structure and not DFT's", "program": "UPET 0.3.1; MACE 0.3.16; ASE 3.30", "values": {"formation energy": -1.985}, "minus_measured": {"formation energy": 0.089}, "vCPU_hours": 0.51, "longest_run": "The learned potentials MACE-MPA-0, PET-MAD, PET-OMat and PET-OMATPES, relaxation in each (32 atoms): 1.9 min on 4 vCPUs (AMD EPYC)", "time_is_shared_with": ["PET-OMATPES", "PET-OMat", "MACE-MPA-0"]}, {"method": "PET-OMat (a learned potential that was trained on PBE), at its own relaxed structure and not DFT's", "program": "UPET 0.3.1; MACE 0.3.16; ASE 3.30", "values": {"formation energy": -1.837}, "minus_measured": {"formation energy": 0.237}, "vCPU_hours": 0.51, "longest_run": "The learned potentials MACE-MPA-0, PET-MAD, PET-OMat and PET-OMATPES, relaxation in each (32 atoms): 1.9 min on 4 vCPUs (AMD EPYC)", "time_is_shared_with": ["PET-MAD", "PET-OMATPES", "MACE-MPA-0"]}, {"method": "PET-OMATPES (a learned potential that was trained on r²SCAN), at its own relaxed structure and not DFT's", "program": "UPET 0.3.1; MACE 0.3.16; ASE 3.30", "values": {"formation energy": -1.978}, "minus_measured": {"formation energy": 0.096}, "vCPU_hours": 0.51, "longest_run": "The learned potentials MACE-MPA-0, PET-MAD, PET-OMat and PET-OMATPES, relaxation in each (32 atoms): 1.9 min on 4 vCPUs (AMD EPYC)", "time_is_shared_with": ["PET-MAD", "PET-OMat", "MACE-MPA-0"]}], "the local density approximation": [{"method": "LDA", "program": "our DFT code", "notes": ["Its PAW files were made for PBE, and in tests two programs' LDA formation energies typically differed by 0.01 eV per atom, and by 0.02 in oxides."], "values": {"formation energy": -2.171}, "minus_measured": {"formation energy": -0.097}, "volume_above_measured_percent": -3.2, "vCPU_hours": 0.023, "longest_run": "Our DFT code, LDA relaxation (6 atoms, 5×5×5 k-mesh, 6 steps): 4 s on 4 vCPUs (AMD EPYC)"}], "GGAs": [{"method": "BLYP", "program": "our DFT code", "values": {"formation energy": -1.808}, "minus_measured": {"formation energy": 0.266}, "volume_above_measured_percent": 10.2, "vCPU_hours": 0.022, "longest_run": "Our DFT code, BLYP single point with band energies (6 atoms, 5×5×5 k-mesh, bands at 129 k-points): 5 s on 4 vCPUs (AMD EPYC)"}, {"method": "PBE", "program": "VASP 6.6.1", "values": {"formation energy": -1.808}, "minus_measured": {"formation energy": 0.266}, "volume_above_measured_percent": 6.6}, {"method": "PBE", "program": "our DFT code", "values": {"formation energy": -1.813}, "minus_measured": {"formation energy": 0.261}, "volume_above_measured_percent": 6.4, "vCPU_hours": 0.023, "longest_run": "Our DFT code, PBE relaxation (6 atoms, 5×5×5 k-mesh, 7 steps): 4 s on 4 vCPUs (AMD EPYC)"}, {"method": "PBEsol", "program": "our DFT code", "values": {"formation energy": -1.923}, "minus_measured": {"formation energy": 0.151}, "volume_above_measured_percent": 2.4, "vCPU_hours": 0.022, "longest_run": "Our DFT code, PBEsol single point with band energies (6 atoms, 5×5×5 k-mesh, bands at 128 k-points): 5 s on 4 vCPUs (AMD EPYC)"}, {"method": "PBEsol", "program": "VASP 6.6.1", "values": {"formation energy": -1.915}, "minus_measured": {"formation energy": 0.159}, "volume_above_measured_percent": 2.5}, {"method": "revPBE", "program": "our DFT code", "values": {"formation energy": -1.666}, "minus_measured": {"formation energy": 0.408}, "volume_above_measured_percent": 10.7, "vCPU_hours": 0.021, "longest_run": "Our DFT code, revPBE single point with band energies (6 atoms, 5×5×5 k-mesh, bands at 129 k-points): 5 s on 4 vCPUs (AMD EPYC)"}, {"method": "RPBE", "program": "our DFT code", "values": {"formation energy": -1.657}, "minus_measured": {"formation energy": 0.417}, "volume_above_measured_percent": 11.2, "vCPU_hours": 0.022, "longest_run": "Our DFT code, RPBE single point with band energies (6 atoms, 5×5×5 k-mesh, bands at 129 k-points): 5 s on 4 vCPUs (AMD EPYC)"}], "GGAs with dispersion forces": [{"method": "BEEF-vdW", "program": "VASP 6.6.1", "values": {"formation energy": -1.79}, "minus_measured": {"formation energy": 0.284}, "volume_above_measured_percent": 4.4}, {"method": "optB86b-vdW", "program": "VASP 6.6.1", "values": {"formation energy": -1.917}, "minus_measured": {"formation energy": 0.157}, "volume_above_measured_percent": -1.0}, {"method": "optB88-vdW", "program": "VASP 6.6.1", "values": {"formation energy": -1.946}, "minus_measured": {"formation energy": 0.128}, "volume_above_measured_percent": -0.9}, {"method": "PBE+D3", "program": "our DFT code", "values": {"formation energy": -1.833}, "minus_measured": {"formation energy": 0.241}, "volume_above_measured_percent": 0.5, "vCPU_hours": 0.024, "longest_run": "Our DFT code, PBE+D3 relaxation (6 atoms, 5×5×5 k-mesh, 7 steps): 4 s on 4 vCPUs (AMD EPYC)"}, {"method": "rev-vdW-DF2", "program": "VASP 6.6.1", "values": {"formation energy": -1.905}, "minus_measured": {"formation energy": 0.169}, "volume_above_measured_percent": 0.0}, {"method": "revPBE+D3", "program": "our DFT code", "values": {"formation energy": -1.706}, "minus_measured": {"formation energy": 0.368}, "volume_above_measured_percent": -1.0, "vCPU_hours": 0.024, "longest_run": "Our DFT code, revPBE+D3 relaxation (6 atoms, 5×5×5 k-mesh, 7 steps): 4 s on 4 vCPUs (AMD EPYC)"}, {"method": "rVV10", "program": "VASP 6.6.1", "values": {"formation energy": -1.88}, "minus_measured": {"formation energy": 0.194}, "volume_above_measured_percent": 0.4}, {"method": "vdW-DF-cx", "program": "VASP 6.6.1", "values": {"formation energy": -1.888}, "minus_measured": {"formation energy": 0.186}, "volume_above_measured_percent": 0.3}, {"method": "vdW-DF2", "program": "VASP 6.6.1", "values": {"formation energy": -1.868}, "minus_measured": {"formation energy": 0.206}, "volume_above_measured_percent": 4.3}, {"method": "vdW-DF3-opt2", "program": "VASP 6.6.1", "values": {"formation energy": -1.937}, "minus_measured": {"formation energy": 0.137}, "volume_above_measured_percent": -1.0}, {"method": "BEEF-vdW, with its ensemble's spread", "program": "VASP 6.6.1", "relaxed_again_from": "r²SCAN", "uncertainty_of_the_calculation": {"formation energy": 0.16}, "values": {"formation energy": -1.79}, "minus_measured": {"formation energy": 0.284}}], "meta-GGAs": [{"method": "LAK", "program": "VASP 6.6.1", "values": {"formation energy": -1.977}, "minus_measured": {"formation energy": 0.097}, "volume_above_measured_percent": -0.9}, {"method": "MS2", "program": "VASP 6.6.1", "values": {"formation energy": -1.871}, "minus_measured": {"formation energy": 0.203}, "volume_above_measured_percent": 0.2}, {"method": "revTPSS", "program": "VASP 6.6.1", "notes": ["In our tests this functional took one or more elements, which it isn't run on, to energies that seem too low by over 0.1 eV per atom. A compound could do the same."], "values": {"formation energy": -1.795}, "minus_measured": {"formation energy": 0.279}, "volume_above_measured_percent": 5.1}, {"method": "r²SCAN", "program": "our DFT code", "values": {"formation energy": -1.979, "cohesive energy": 5.0}, "minus_measured": {"formation energy": 0.095, "cohesive energy": 0.17}, "volume_above_measured_percent": 0.4, "vCPU_hours": 0.037, "longest_run": "Our DFT code, r²SCAN relaxation (6 atoms, 5×5×5 k-mesh, 6 steps): 8 s on 4 vCPUs (AMD EPYC)"}, {"method": "r²SCAN", "program": "VASP 6.6.1", "values": {"formation energy": -1.975, "cohesive energy": 4.97}, "minus_measured": {"formation energy": 0.099, "cohesive energy": 0.14}, "volume_above_measured_percent": 0.2}, {"method": "r²SCAN", "program": "ABINIT 10.8.3", "notes": ["With this program's PAW files, the formation energies of some oxides, nitrides and fluorides lay 0.04 to 0.07 eV per atom from another program's in tests."], "values": {"formation energy": -1.956}, "minus_measured": {"formation energy": 0.118}, "volume_above_measured_percent": 0.7}, {"method": "r²SCAN+D3", "program": "our DFT code", "values": {"formation energy": -1.993}, "minus_measured": {"formation energy": 0.081}, "volume_above_measured_percent": -2.3, "vCPU_hours": 0.031, "longest_run": "Our DFT code, r²SCAN+D3 single point with band energies (6 atoms, 5×5×5 k-mesh, bands at 126 k-points): 6 s on 4 vCPUs (AMD EPYC)"}, {"method": "r²SCAN+D4", "program": "our DFT code", "values": {"formation energy": -2.017}, "minus_measured": {"formation energy": 0.057}, "volume_above_measured_percent": -2.1, "vCPU_hours": 0.029, "longest_run": "Our DFT code, r²SCAN+D4 relaxation (6 atoms, 5×5×5 k-mesh, 10 steps): 5 s on 4 vCPUs (AMD EPYC)"}, {"method": "r²SCAN+rVV10", "program": "our DFT code", "values": {"formation energy": -2.019, "cohesive energy": 5.08}, "minus_measured": {"formation energy": 0.055, "cohesive energy": 0.25}, "volume_above_measured_percent": -2.8, "vCPU_hours": 0.029, "longest_run": "Our DFT code, r²SCAN+rVV10 relaxation (6 atoms, 5×5×5 k-mesh, 8 steps): 6 s on 4 vCPUs (AMD EPYC)"}, {"method": "SCAN", "program": "VASP 6.6.1", "values": {"formation energy": -2.024}, "minus_measured": {"formation energy": 0.05}, "volume_above_measured_percent": -1.7}], "hybrid functionals": [{"method": "B3LYP", "program": "our DFT code", "values": {"formation energy": -1.946}, "minus_measured": {"formation energy": 0.128}, "volume_above_measured_percent": 6.6, "vCPU_hours": 0.14, "longest_run": "Our DFT code, B3LYP relaxation (6 atoms, 4×4×4 k-mesh, 6 steps): 15 s on 16 vCPUs (AMD EPYC)"}, {"method": "HSE06", "program": "our DFT code", "values": {"formation energy": -1.922}, "minus_measured": {"formation energy": 0.152}, "volume_above_measured_percent": 3.8, "vCPU_hours": 0.1, "longest_run": "Our DFT code, r²SCAN relaxation (6 atoms, 5×5×5 k-mesh, 6 steps): 8 s on 4 vCPUs (AMD EPYC)"}, {"method": "HSE06", "program": "VASP 6.6.1", "values": {"formation energy": -1.923}, "minus_measured": {"formation energy": 0.151}, "volume_above_measured_percent": 3.7}, {"method": "HSE06+D3", "program": "our DFT code", "values": {"formation energy": -1.936}, "minus_measured": {"formation energy": 0.138}, "volume_above_measured_percent": -2.1, "vCPU_hours": 0.12, "longest_run": "Our DFT code, HSE06+D3 relaxation (6 atoms, 4×4×4 k-mesh, 6 steps): 10 s on 16 vCPUs (AMD EPYC)"}, {"method": "HSEsol", "program": "our DFT code", "values": {"formation energy": -2.013}, "minus_measured": {"formation energy": 0.061}, "volume_above_measured_percent": 0.9, "vCPU_hours": 0.28, "longest_run": "Our DFT code, HSEsol relaxation (6 atoms, 4×4×4 k-mesh, 6 steps): 47 s on 16 vCPUs (AMD EPYC)"}, {"method": "PBE0", "program": "our DFT code", "values": {"formation energy": -1.924}, "minus_measured": {"formation energy": 0.15}, "volume_above_measured_percent": 3.7, "vCPU_hours": 0.14, "longest_run": "Our DFT code, PBE0 relaxation (6 atoms, 4×4×4 k-mesh, 6 steps): 16 s on 16 vCPUs (AMD EPYC)"}, {"method": "r²SCAN0", "program": "our DFT code", "values": {"formation energy": -2.032}, "minus_measured": {"formation energy": 0.042}, "volume_above_measured_percent": -0.2, "vCPU_hours": 0.1, "longest_run": "Our DFT code, r²SCAN relaxation (6 atoms, 5×5×5 k-mesh, 6 steps): 8 s on 4 vCPUs (AMD EPYC)"}, {"method": "r²SCANh", "program": "our DFT code", "values": {"formation energy": -2.001}, "minus_measured": {"formation energy": 0.073}, "volume_above_measured_percent": 0.1, "vCPU_hours": 0.11, "longest_run": "Our DFT code, r²SCAN relaxation (6 atoms, 5×5×5 k-mesh, 6 steps): 8 s on 4 vCPUs (AMD EPYC)"}], "the RPA": [{"method": "RPA", "program": "VASP 6.6.1", "structure_from": "r²SCAN", "uncertainty_of_the_calculation": {"formation energy": 0.03, "cohesive energy": 0.05}, "notes": ["The RPA's orbitals, r²SCAN's and not PBEsol's, were chosen here partly because they matched measured energies and volumes slightly better, in tests that may have included this crystal."], "values": {"formation energy": -1.96, "cohesive energy": 4.59}, "minus_measured": {"formation energy": 0.11, "cohesive energy": -0.24}}], "quantum Monte Carlo and coupled clusters": [{"method": "AFQMC", "program": "Our DFT code; VASP 6.6.1", "structure_from": "r²SCAN", "uncertainty_of_the_calculation": {"cohesive energy": 0.06}, "notes": ["Our DFT code calculated the energy by auxiliary-field quantum Monte Carlo (AFQMC) for the structure that r²SCAN relaxed, in a supercell of 6 atoms at one k-point, with a basis made from PBEsol's orbitals. VASP carried it to the infinite crystal by the random-phase approximation (RPA) on Hartree–Fock orbitals."], "values": {"cohesive energy": 4.92}, "minus_measured": {"cohesive energy": 0.09}}, {"method": "diffusion Monte Carlo", "program": "QMCPACK 4.4.0; Quantum ESPRESSO 7.5", "structure_from": "r²SCAN", "uncertainty_of_the_calculation": {"cohesive energy": 0.08}, "values": {"cohesive energy": 4.89}, "minus_measured": {"cohesive energy": 0.06}}]}, "without_a_value": [{"methods": ["AM05 in VASP"], "why": "It ran, and gave no value of this that we count. Its report says: Elemental S couldn't be calculated in AM05, so there is no formation energy."}, {"methods": ["r²SCAN-L in VASP"], "why": "Our set-up doesn't run it."}, {"methods": ["OFR2 in VASP"], "why": "Our set-up doesn't run it."}]}